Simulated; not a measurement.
{"formula": "CuAs2O4", "space_group": "P4_2/mbc", "property": "magnetic order and moments", "units": {"net spin moment": "μB per formula unit"}, "notes": ["A real order can be non-collinear, or repeat over a longer distance than any of the few arrangements that are calculated.", "A measured moment includes the orbital part, which a calculation without spin–orbit coupling leaves out.", "The measured volume is a single paper's, mostly at room temperature, and other papers' can differ from it by 1 or 2%.", "A ground state's magnetic order is among collinear orders.", "A ground state's net spin moment is of the spins alone.", "A hybrid's magnetic order is among a few collinear orders from r²SCAN's search.", "The starting structure is a measured one from the Crystallography Open Database, with 28 atoms in the primitive cell.", "The ground states with a U are in r²SCAN+U (U = 3 eV on Cu).", "Each ground state has the lowest of a few collinear magnetic orders, which needn't be the real crystal's.", "A method without structure_from relaxed the crystal itself. Its time sums all of its runs on this crystal, with any search of magnetic orders. A method with structure_from starts from that ground state, whose runs its time leaves out, and so does one with relaxed_again_from, which then relaxes the crystal by its own method. Runs on elements and free atoms, which many crystals share, are mostly left out too. Machines differ, so like runs' times can differ severalfold. K-points are counted before symmetry."], "measured": [{"quantity": "magnetic order", "value": "ferromagnetic", "conditions": "at 1.85 K, by magnetometry and heat capacity, on randomly oriented crystals", "source": "Caslin et al., arXiv:1401.3400, 2014"}, {"quantity": "net moment", "value": 1.05, "conditions": "at 1.85 K, by SQUID magnetometry, on randomly oriented crystals", "source": "Caslin et al., arXiv:1401.3400, 2014"}], "calculated": {"the local density approximation": [{"method": "LDA", "program": "our DFT code", "qualified_as": {"magnetic order": "undecided", "net spin moment": "in its own antiferromagnetic order"}, "caution": "Some of these results are doubtful; see the notes after them.", "values": {"magnetic order": "antiferromagnetic", "net spin moment": 0.0}, "minus_measured": {"net spin moment": -1.05}, "volume_above_measured_percent": -4.9, "vCPU_hours": 3.0, "longest_run": "Our DFT code, LDA single point with band energies (56 atoms, 64 k-points, bands at 66 k-points, spin-polarised): 2.2 min on 16 vCPUs (Intel Xeon)", "notes_on_the_results": {"notes": ["By our own fit to the orders' energies, the couplings compete. So a non-collinear order, which this search leaves out, may be lower on the undistorted crystal, although this order's distortion can make up for that."]}}], "GGAs": [{"method": "AM05", "program": "VASP 6.6.1", "qualified_as": {"magnetic order": "undecided", "net spin moment": "in its own antiferromagnetic order"}, "values": {"magnetic order": "antiferromagnetic", "net spin moment": 0.0}, "minus_measured": {"net spin moment": -1.05}, "volume_above_measured_percent": 10.1}, {"method": "BLYP", "program": "our DFT code", "qualified_as": {"net spin moment": "in its own antiferromagnetic order"}, "caution": "Some of these results are doubtful; see the notes after them.", "values": {"magnetic order": "antiferromagnetic", "net spin moment": 0.0}, "minus_measured": {"net spin moment": -1.05}, "volume_above_measured_percent": 37.5, "vCPU_hours": 3.6, "longest_run": "Our DFT code, BLYP relaxation (56 atoms, 3×3×3 k-mesh, spin-polarised, 10 steps): 1.8 min on 16 vCPUs (AMD EPYC)", "notes_on_the_results": {"notes": ["Its relaxation moved far from the starting structure, so its bonding may differ from the real crystal's."]}}, {"method": "PBE", "program": "our DFT code", "qualified_as": {"net spin moment": "in its own antiferromagnetic order"}, "values": {"magnetic order": "antiferromagnetic", "net spin moment": 0.0}, "minus_measured": {"net spin moment": -1.05}, "volume_above_measured_percent": 15.2, "vCPU_hours": 3.2, "longest_run": "Our DFT code, PBE relaxation (28 atoms, 54 k-points, spin-polarised, 9 steps): 2.4 min on 16 vCPUs (Intel Xeon)"}, {"method": "PBEsol", "program": "our DFT code", "qualified_as": {"net spin moment": "in its own antiferromagnetic order"}, "values": {"magnetic order": "antiferromagnetic", "net spin moment": 0.0}, "minus_measured": {"net spin moment": -1.05}, "volume_above_measured_percent": 2.1, "vCPU_hours": 4.2, "longest_run": "Our DFT code, PBEsol single point with band energies (56 atoms, 64 k-points, bands at 66 k-points, spin-polarised): 5.0 min on 16 vCPUs (AMD EPYC)"}, {"method": "revPBE", "program": "our DFT code", "qualified_as": {"net spin moment": "in its own antiferromagnetic order"}, "caution": "Some of these results are doubtful; see the notes after them.", "values": {"magnetic order": "antiferromagnetic", "net spin moment": 0.0}, "minus_measured": {"net spin moment": -1.05}, "volume_above_measured_percent": 62.3, "vCPU_hours": 3.9, "longest_run": "Our DFT code, revPBE relaxation (56 atoms, 16 k-points, spin-polarised, 13 steps): 2.8 min on 16 vCPUs (Intel Xeon)", "notes_on_the_results": {"notes": ["Its relaxation moved far from the starting structure, so its bonding may differ from the real crystal's."]}}, {"method": "RPBE", "program": "our DFT code", "qualified_as": {"net spin moment": "in its own antiferromagnetic order"}, "caution": "Some of these results are doubtful; see the notes after them.", "values": {"magnetic order": "antiferromagnetic", "net spin moment": 0.0}, "minus_measured": {"net spin moment": -1.05}, "volume_above_measured_percent": 56.0, "vCPU_hours": 3.0, "longest_run": "Our DFT code, RPBE single point (28 atoms, 24 k-points, spin-polarised, light settings): 89 s on 4 vCPUs (Intel Xeon)", "notes_on_the_results": {"notes": ["Its relaxation moved far from the starting structure, so its bonding may differ from the real crystal's."]}}], "GGAs with dispersion forces": [{"method": "BEEF-vdW", "program": "VASP 6.6.1", "qualified_as": {"net spin moment": "in its own antiferromagnetic order"}, "values": {"magnetic order": "antiferromagnetic", "net spin moment": 0.0}, "minus_measured": {"net spin moment": -1.05}, "volume_above_measured_percent": 16.2}, {"method": "optB86b-vdW", "program": "VASP 6.6.1", "qualified_as": {"magnetic order": "undecided"}, "caution": "Some of these results are doubtful; see the notes after them.", "values": {"magnetic order": "ferromagnetic", "net spin moment": 1.0}, "minus_measured": {"net spin moment": -0.05}, "volume_above_measured_percent": 1.7, "notes_on_the_results": {"notes": ["By our own fit to the orders' energies, the couplings compete. So a non-collinear order, which this search leaves out, may be lower."]}}, {"method": "optB88-vdW", "program": "VASP 6.6.1", "qualified_as": {"magnetic order": "undecided"}, "values": {"magnetic order": "ferromagnetic", "net spin moment": 1.0}, "minus_measured": {"net spin moment": -0.05}, "volume_above_measured_percent": 3.1}, {"method": "PBE+D3", "program": "our DFT code", "qualified_as": {"net spin moment": "in its own antiferromagnetic order"}, "values": {"magnetic order": "antiferromagnetic", "net spin moment": 0.0}, "minus_measured": {"net spin moment": -1.05}, "volume_above_measured_percent": 3.2, "vCPU_hours": 3.5, "longest_run": "Our DFT code, PBE+D3 single point with band energies (56 atoms, 64 k-points, bands at 52 k-points, spin-polarised): 3.3 min on 16 vCPUs (AMD EPYC)"}, {"method": "rev-vdW-DF2", "program": "VASP 6.6.1", "qualified_as": {"magnetic order": "undecided"}, "values": {"magnetic order": "ferromagnetic", "net spin moment": 1.0}, "minus_measured": {"net spin moment": -0.05}, "volume_above_measured_percent": 2.9}, {"method": "revPBE+D3", "program": "our DFT code", "qualified_as": {"magnetic order": "undecided"}, "values": {"magnetic order": "ferromagnetic", "net spin moment": 1.0}, "minus_measured": {"net spin moment": -0.05}, "volume_above_measured_percent": 1.5, "vCPU_hours": 3.1, "longest_run": "Our DFT code, revPBE+D3 relaxation (56 atoms, 64 k-points, spin-polarised, 4 steps): 99 s on 16 vCPUs (AMD EPYC)"}, {"method": "rVV10", "program": "VASP 6.6.1", "qualified_as": {"magnetic order": "undecided", "net spin moment": "in its own antiferromagnetic order"}, "values": {"magnetic order": "antiferromagnetic", "net spin moment": 0.0}, "minus_measured": {"net spin moment": -1.05}, "volume_above_measured_percent": 4.8}, {"method": "vdW-DF-cx", "program": "VASP 6.6.1", "qualified_as": {"magnetic order": "undecided"}, "values": {"magnetic order": "ferromagnetic", "net spin moment": 1.0}, "minus_measured": {"net spin moment": -0.05}, "volume_above_measured_percent": 0.4}, {"method": "vdW-DF2", "program": "VASP 6.6.1", "qualified_as": {"net spin moment": "in its own antiferromagnetic order"}, "values": {"magnetic order": "antiferromagnetic", "net spin moment": 0.0}, "minus_measured": {"net spin moment": -1.05}, "volume_above_measured_percent": 14.8}, {"method": "vdW-DF3-opt2", "program": "VASP 6.6.1", "qualified_as": {"magnetic order": "undecided"}, "values": {"magnetic order": "ferromagnetic", "net spin moment": 1.0}, "minus_measured": {"net spin moment": -0.05}, "volume_above_measured_percent": 1.7}], "meta-GGAs": [{"method": "LAK", "program": "VASP 6.6.1", "qualified_as": {"magnetic order": "undecided"}, "values": {"magnetic order": "ferromagnetic", "net spin moment": 1.0}, "minus_measured": {"net spin moment": -0.05}, "volume_above_measured_percent": 4.6}, {"method": "MS2", "program": "VASP 6.6.1", "values": {"magnetic order": "ferromagnetic", "net spin moment": 1.0}, "minus_measured": {"net spin moment": -0.05}, "volume_above_measured_percent": 2.6}, {"method": "revTPSS", "program": "VASP 6.6.1", "qualified_as": {"magnetic order": "undecided"}, "values": {"magnetic order": "ferromagnetic", "net spin moment": 1.0}, "minus_measured": {"net spin moment": -0.05}, "volume_above_measured_percent": 3.9}, {"method": "r²SCAN", "program": "our DFT code", "values": {"magnetic order": "ferromagnetic", "net spin moment": 1.0}, "minus_measured": {"net spin moment": -0.05}, "volume_above_measured_percent": 1.6, "vCPU_hours": 1.6, "longest_run": "Our DFT code, r²SCAN relaxation (56 atoms, 64 k-points, spin-polarised, 6 steps): 90 s on 16 vCPUs (AMD EPYC)"}, {"method": "r²SCAN", "program": "VASP 6.6.1", "qualified_as": {"magnetic order": "undecided"}, "values": {"magnetic order": "ferromagnetic", "net spin moment": 1.0}, "minus_measured": {"net spin moment": -0.05}, "volume_above_measured_percent": 1.8}, {"method": "r²SCAN+D3", "program": "our DFT code", "values": {"magnetic order": "ferromagnetic", "net spin moment": 1.0}, "minus_measured": {"net spin moment": -0.05}, "volume_above_measured_percent": -1.3, "vCPU_hours": 1.9, "longest_run": "Our DFT code, r²SCAN+D3 relaxation (56 atoms, 64 k-points, spin-polarised, 5 steps): 1.7 min on 16 vCPUs (Intel Xeon)"}, {"method": "r²SCAN+D4", "program": "our DFT code", "values": {"magnetic order": "ferromagnetic", "net spin moment": 1.0}, "minus_measured": {"net spin moment": -0.05}, "volume_above_measured_percent": -1.0, "vCPU_hours": 2.3, "longest_run": "Our DFT code, r²SCAN+D4 relaxation (56 atoms, 64 k-points, spin-polarised, 5 steps): 2.8 min on 16 vCPUs (Intel Xeon)"}, {"method": "r²SCAN+rVV10", "program": "our DFT code", "values": {"magnetic order": "ferromagnetic", "net spin moment": 1.0}, "minus_measured": {"net spin moment": -0.05}, "volume_above_measured_percent": -1.9, "vCPU_hours": 2.2, "longest_run": "Our DFT code, r²SCAN+rVV10 single point (56 atoms, 64 k-points, spin-polarised): 1.7 min on 16 vCPUs (Intel Xeon)"}, {"method": "SCAN", "program": "VASP 6.6.1", "qualified_as": {"magnetic order": "undecided"}, "values": {"magnetic order": "ferromagnetic", "net spin moment": 1.0}, "minus_measured": {"net spin moment": -0.05}, "volume_above_measured_percent": 0.3}], "functionals with a Hubbard U": [{"method": "r²SCAN+U", "program": "our DFT code", "qualified_as": {"magnetic order": "undecided"}, "values": {"magnetic order": "ferromagnetic", "net spin moment": 1.0}, "minus_measured": {"net spin moment": -0.05}, "volume_above_measured_percent": 0.9, "vCPU_hours": 2.3, "longest_run": "Our DFT code, r²SCAN+U search for the lowest filling of the orbitals (28 atoms, 8 k-points, spin-polarised, light settings): 5.3 min on 4 vCPUs (Intel Xeon)"}], "hybrid functionals": [{"method": "B3LYP", "program": "our DFT code", "qualified_as": {"magnetic order": "undecided"}, "values": {"magnetic order": "ferromagnetic", "net spin moment": 1.0}, "minus_measured": {"net spin moment": -0.05}, "volume_above_measured_percent": 15.8, "vCPU_hours": 12, "longest_run": "Our DFT code, B3LYP single point (56 atoms, 4 k-points, spin-polarised): 8.0 min on 32 vCPUs (Intel Xeon)"}, {"method": "HSE06", "program": "our DFT code", "qualified_as": {"magnetic order": "undecided"}, "values": {"magnetic order": "ferromagnetic", "net spin moment": 1.0}, "minus_measured": {"net spin moment": -0.05}, "volume_above_measured_percent": 6.7, "vCPU_hours": 11, "longest_run": "Our DFT code, HSE06 single point (56 atoms, 4 k-points, spin-polarised): 8.5 min on 32 vCPUs (Intel Xeon)"}, {"method": "HSE06+D3", "program": "our DFT code", "qualified_as": {"magnetic order": "undecided"}, "values": {"magnetic order": "ferromagnetic", "net spin moment": 1.0}, "minus_measured": {"net spin moment": -0.05}, "volume_above_measured_percent": -2.1, "vCPU_hours": 13, "longest_run": "Our DFT code, HSE06+D3 single point (56 atoms, 4 k-points, spin-polarised): 13 min on 32 vCPUs (Intel Xeon)"}, {"method": "HSEsol", "program": "our DFT code", "qualified_as": {"magnetic order": "undecided"}, "values": {"magnetic order": "ferromagnetic", "net spin moment": 1.0}, "minus_measured": {"net spin moment": -0.05}, "volume_above_measured_percent": -0.9, "vCPU_hours": 26, "longest_run": "Our DFT code, HSEsol relaxation (56 atoms, 4 k-points, spin-polarised, 8 steps): 22 min on 32 vCPUs (AMD EPYC)"}, {"method": "PBE0", "program": "our DFT code", "qualified_as": {"magnetic order": "undecided"}, "values": {"magnetic order": "ferromagnetic", "net spin moment": 1.0}, "minus_measured": {"net spin moment": -0.05}, "volume_above_measured_percent": 6.0, "vCPU_hours": 12, "longest_run": "Our DFT code, PBE0 single point (56 atoms, 4 k-points, spin-polarised): 8.7 min on 32 vCPUs (AMD EPYC)"}, {"method": "r²SCAN0", "program": "our DFT code", "qualified_as": {"magnetic order": "undecided"}, "values": {"magnetic order": "ferromagnetic", "net spin moment": 1.0}, "minus_measured": {"net spin moment": -0.05}, "volume_above_measured_percent": -0.7, "vCPU_hours": 10, "longest_run": "Our DFT code, r²SCAN0 single point (56 atoms, 4 k-points, spin-polarised): 5.7 min on 32 vCPUs (Intel Xeon)"}, {"method": "r²SCANh", "program": "our DFT code", "qualified_as": {"magnetic order": "undecided"}, "values": {"magnetic order": "ferromagnetic", "net spin moment": 1.0}, "minus_measured": {"net spin moment": -0.05}, "volume_above_measured_percent": 0.8, "vCPU_hours": 7.7, "longest_run": "Our DFT code, PBEsol+U search for the lowest filling of the orbitals (28 atoms, 8 k-points, spin-polarised, light settings): 4.4 min on 4 vCPUs (Intel Xeon)"}]}, "without_a_value": [{"methods": ["r²SCAN-L in VASP"], "why": "Our set-up doesn't run it."}, {"methods": ["OFR2 in VASP"], "why": "Our set-up doesn't run it."}]}